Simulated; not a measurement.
{"formula": "Cu3Au", "space_group": "Pm-3m", "property": "cell", "units": {"volume": "Å³ per atom", "a": "Å"}, "notes": ["The measured volume is a single paper's, mostly at room temperature, and other papers' can differ from it by 1 or 2%.", "A calculated cell leaves out zero-point and thermal expansion, unless its method names them.", "The starting structure is a measured one from the Crystallography Open Database, with 4 atoms in the primitive cell.", "A method without structure_from relaxed the crystal itself. Its time sums all of its runs on this crystal, with any search of magnetic orders. A method with structure_from starts from that ground state, whose runs its time leaves out, and so does one with relaxed_again_from, which then relaxes the crystal by its own method. Runs on elements and free atoms, which many crystals share, are mostly left out too. Machines differ, so like runs' times can differ severalfold. K-points are counted before symmetry."], "measured": [{"quantity": "volume", "value": 13.08, "conditions": "at an unlisted temperature", "source": "Crystal Structures, page 89, 1973; COD 9013496"}, {"quantity": "a", "value": 3.74, "conditions": "at an unlisted temperature", "source": "Crystal Structures, page 89, 1973; COD 9013496"}], "calculated": {"the local density approximation": [{"method": "LDA", "program": "our DFT code", "values": {"volume": 12.37, "a": 3.671}, "minus_measured": {"volume": -0.71, "a": -0.069}, "volume_above_measured_percent": -5.4, "vCPU_hours": 0.036, "longest_run": "Our DFT code, LDA relaxation (4 atoms, 686 k-points, 4 steps): 9 s on 4 vCPUs (AMD EPYC)"}], "GGAs": [{"method": "AM05", "program": "VASP 6.6.1", "values": {"volume": 12.78, "a": 3.711}, "minus_measured": {"volume": -0.3, "a": -0.029}, "volume_above_measured_percent": -2.3}, {"method": "BLYP", "program": "our DFT code", "values": {"volume": 14.42, "a": 3.864}, "minus_measured": {"volume": 1.34, "a": 0.124}, "volume_above_measured_percent": 10.3, "vCPU_hours": 0.041, "longest_run": "Our DFT code, BLYP relaxation (4 atoms, 686 k-points, 7 steps): 12 s on 4 vCPUs (AMD EPYC)"}, {"method": "PBE", "program": "our DFT code", "values": {"volume": 13.5, "a": 3.78}, "minus_measured": {"volume": 0.42, "a": 0.04}, "volume_above_measured_percent": 3.3, "vCPU_hours": 0.033, "longest_run": "Our DFT code, PBE relaxation (4 atoms, 4,000 k-points, 3 steps): 13 s on 4 vCPUs (AMD EPYC)"}, {"method": "PBEsol", "program": "our DFT code", "values": {"volume": 12.8, "a": 3.713}, "minus_measured": {"volume": -0.28, "a": -0.027}, "volume_above_measured_percent": -2.2, "vCPU_hours": 0.038, "longest_run": "Our DFT code, PBEsol relaxation (4 atoms, 4,394 k-points, 4 steps): 17 s on 4 vCPUs (AMD EPYC)"}, {"method": "revPBE", "program": "our DFT code", "values": {"volume": 13.82, "a": 3.81}, "minus_measured": {"volume": 0.74, "a": 0.07}, "volume_above_measured_percent": 5.7, "vCPU_hours": 0.031, "longest_run": "Our DFT code, revPBE relaxation (4 atoms, 4,000 k-points, 3 steps): 11 s on 4 vCPUs (AMD EPYC)"}, {"method": "RPBE", "program": "our DFT code", "values": {"volume": 13.96, "a": 3.822}, "minus_measured": {"volume": 0.88, "a": 0.082}, "volume_above_measured_percent": 6.7, "vCPU_hours": 0.032, "longest_run": "Our DFT code, RPBE relaxation (4 atoms, 3,456 k-points, 3 steps): 8 s on 4 vCPUs (AMD EPYC)"}], "GGAs with dispersion forces": [{"method": "BEEF-vdW", "program": "VASP 6.6.1", "values": {"volume": 13.97, "a": 3.823}, "minus_measured": {"volume": 0.89, "a": 0.083}, "volume_above_measured_percent": 6.8}, {"method": "optB86b-vdW", "program": "VASP 6.6.1", "values": {"volume": 13.19, "a": 3.751}, "minus_measured": {"volume": 0.11, "a": 0.011}, "volume_above_measured_percent": 0.9}, {"method": "optB88-vdW", "program": "VASP 6.6.1", "values": {"volume": 13.53, "a": 3.783}, "minus_measured": {"volume": 0.45, "a": 0.043}, "volume_above_measured_percent": 3.5}, {"method": "PBE+D3", "program": "our DFT code", "values": {"volume": 12.86, "a": 3.719}, "minus_measured": {"volume": -0.22, "a": -0.021}, "volume_above_measured_percent": -1.7, "vCPU_hours": 0.039, "longest_run": "Our DFT code, PBE+D3 relaxation (4 atoms, 4,394 k-points, 4 steps): 12 s on 4 vCPUs (AMD EPYC)"}, {"method": "rev-vdW-DF2", "program": "VASP 6.6.1", "values": {"volume": 13.27, "a": 3.758}, "minus_measured": {"volume": 0.19, "a": 0.018}, "volume_above_measured_percent": 1.5}, {"method": "revPBE+D3", "program": "our DFT code", "values": {"volume": 12.55, "a": 3.689}, "minus_measured": {"volume": -0.53, "a": -0.051}, "volume_above_measured_percent": -4.0, "vCPU_hours": 0.066, "longest_run": "Our DFT code, revPBE+D3 relaxation (4 atoms, 4,394 k-points, 4 steps): 27 s on 4 vCPUs (Intel Xeon)"}, {"method": "rVV10", "program": "VASP 6.6.1", "values": {"volume": 13.82, "a": 3.809}, "minus_measured": {"volume": 0.74, "a": 0.069}, "volume_above_measured_percent": 5.6}, {"method": "vdW-DF-cx", "program": "VASP 6.6.1", "values": {"volume": 12.95, "a": 3.728}, "minus_measured": {"volume": -0.13, "a": -0.012}, "volume_above_measured_percent": -0.9}, {"method": "vdW-DF2", "program": "VASP 6.6.1", "values": {"volume": 15.1, "a": 3.923}, "minus_measured": {"volume": 2.02, "a": 0.183}, "volume_above_measured_percent": 15.4}, {"method": "vdW-DF3-opt2", "program": "VASP 6.6.1", "values": {"volume": 13.21, "a": 3.753}, "minus_measured": {"volume": 0.13, "a": 0.013}, "volume_above_measured_percent": 1.0}], "meta-GGAs": [{"method": "LAK", "program": "VASP 6.6.1", "values": {"volume": 13.92, "a": 3.818}, "minus_measured": {"volume": 0.84, "a": 0.078}, "volume_above_measured_percent": 6.4}, {"method": "MS2", "program": "VASP 6.6.1", "values": {"volume": 12.76, "a": 3.71}, "minus_measured": {"volume": -0.32, "a": -0.03}, "volume_above_measured_percent": -2.4}, {"method": "OFR2", "program": "VASP 6.6.1", "values": {"volume": 12.81, "a": 3.715}, "minus_measured": {"volume": -0.27, "a": -0.025}, "volume_above_measured_percent": -2.0}, {"method": "revTPSS", "program": "VASP 6.6.1", "values": {"volume": 12.75, "a": 3.709}, "minus_measured": {"volume": -0.33, "a": -0.031}, "volume_above_measured_percent": -2.5}, {"method": "r²SCAN", "program": "our DFT code", "values": {"volume": 13.02, "a": 3.734}, "minus_measured": {"volume": -0.06, "a": -0.006}, "volume_above_measured_percent": -0.4, "vCPU_hours": 0.061, "longest_run": "Our DFT code, r²SCAN relaxation (4 atoms, 4,394 k-points, 3 steps): 14 s on 4 vCPUs (AMD EPYC)"}, {"method": "r²SCAN", "program": "VASP 6.6.1", "values": {"volume": 13.0, "a": 3.732}, "minus_measured": {"volume": -0.08, "a": -0.008}, "volume_above_measured_percent": -0.6}, {"method": "r²SCAN+D3", "program": "our DFT code", "values": {"volume": 12.74, "a": 3.707}, "minus_measured": {"volume": -0.34, "a": -0.033}, "volume_above_measured_percent": -2.6, "vCPU_hours": 0.056, "longest_run": "Our DFT code, r²SCAN+D3 relaxation (4 atoms, 4,394 k-points, 3 steps): 13 s on 4 vCPUs (AMD EPYC)"}, {"method": "r²SCAN+D4", "program": "our DFT code", "values": {"volume": 12.86, "a": 3.719}, "minus_measured": {"volume": -0.22, "a": -0.021}, "volume_above_measured_percent": -1.6, "vCPU_hours": 0.066, "longest_run": "Our DFT code, r²SCAN+D4 relaxation (4 atoms, 4,394 k-points, 3 steps): 17 s on 4 vCPUs (AMD EPYC)"}, {"method": "r²SCAN+rVV10", "program": "our DFT code", "values": {"volume": 12.83, "a": 3.717}, "minus_measured": {"volume": -0.25, "a": -0.023}, "volume_above_measured_percent": -1.9, "vCPU_hours": 0.083, "longest_run": "Our DFT code, r²SCAN+rVV10 single point (4 atoms, 686 k-points, spin-polarised, light settings): 14 s on 4 vCPUs (AMD EPYC)"}, {"method": "SCAN", "program": "VASP 6.6.1", "values": {"volume": 12.8, "a": 3.713}, "minus_measured": {"volume": -0.28, "a": -0.027}, "volume_above_measured_percent": -2.1}], "hybrid functionals": [{"method": "B3LYP", "program": "our DFT code", "values": {"volume": 14.19, "a": 3.843}, "minus_measured": {"volume": 1.11, "a": 0.103}, "volume_above_measured_percent": 8.5, "vCPU_hours": 0.37, "longest_run": "Our DFT code, B3LYP relaxation (4 atoms, 500 k-points, 5 steps): 72 s on 16 vCPUs (AMD EPYC)"}, {"method": "HSE06", "program": "our DFT code", "values": {"volume": 13.4, "a": 3.771}, "minus_measured": {"volume": 0.32, "a": 0.031}, "volume_above_measured_percent": 2.5, "vCPU_hours": 0.49, "longest_run": "Our DFT code, HSE06 relaxation (4 atoms, 500 k-points, 4 steps): 91 s on 16 vCPUs (AMD EPYC)"}, {"method": "HSE06+D3", "program": "our DFT code", "values": {"volume": 12.59, "a": 3.693}, "minus_measured": {"volume": -0.49, "a": -0.047}, "volume_above_measured_percent": -3.7, "vCPU_hours": 0.73, "longest_run": "Our DFT code, HSE06+D3 relaxation (4 atoms, 500 k-points, 4 steps): 2.5 min on 16 vCPUs (AMD EPYC)"}, {"method": "HSEsol", "program": "our DFT code", "values": {"volume": 12.9, "a": 3.723}, "minus_measured": {"volume": -0.18, "a": -0.017}, "volume_above_measured_percent": -1.4, "vCPU_hours": 0.7, "longest_run": "Our DFT code, HSEsol relaxation (4 atoms, 500 k-points, 4 steps): 2.4 min on 16 vCPUs (Intel Xeon)"}, {"method": "PBE0", "program": "our DFT code", "values": {"volume": 13.39, "a": 3.77}, "minus_measured": {"volume": 0.31, "a": 0.03}, "volume_above_measured_percent": 2.4, "vCPU_hours": 0.48, "longest_run": "Our DFT code, PBE0 relaxation (4 atoms, 500 k-points, 4 steps): 96 s on 16 vCPUs (AMD EPYC)"}, {"method": "r²SCAN0", "program": "our DFT code", "values": {"volume": 13.11, "a": 3.743}, "minus_measured": {"volume": 0.03, "a": 0.003}, "volume_above_measured_percent": 0.2, "vCPU_hours": 0.45, "longest_run": "Our DFT code, r²SCAN0 relaxation (4 atoms, 500 k-points, 4 steps): 90 s on 16 vCPUs (Intel Xeon)"}, {"method": "r²SCANh", "program": "our DFT code", "values": {"volume": 13.04, "a": 3.736}, "minus_measured": {"volume": -0.04, "a": -0.004}, "volume_above_measured_percent": -0.3, "vCPU_hours": 0.75, "longest_run": "Our DFT code, r²SCANh relaxation (4 atoms, 500 k-points, 3 steps): 2.6 min on 16 vCPUs (Intel Xeon)"}]}}